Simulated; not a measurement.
{"formula": "CdSe", "space_group": "P6_3mc", "property": "sound and Debye temperature", "units": {"Debye temperature": "K"}, "notes": ["The starting structure is a measured one from the Crystallography Open Database, with 4 atoms in the primitive cell.", "A method without structure_from relaxed the crystal itself. Its time sums all of its runs on this crystal, with any search of magnetic orders. A method with structure_from starts from that ground state, whose runs its time leaves out, and so does one with relaxed_again_from, which then relaxes the crystal by its own method. Runs on elements and free atoms, which many crystals share, are mostly left out too. Machines differ, so like runs' times can differ severalfold. K-points are counted before symmetry."], "measured": [{"quantity": "Debye temperature", "value": 182, "source": "quoted on the web site pveducation.org"}], "calculated": {"hybrid functionals": [{"method": "B3LYP, from the polycrystal's moduli", "program": "dft", "structure_from": "B3LYP", "calculation": "small strains in a hybrid", "notes": ["The DFT code strained the relaxed crystal in B3LYP. Its stresses are corrected for a coarse k-mesh by runs of r²SCAN."], "values": {"Debye temperature": 191}, "minus_measured": {"Debye temperature": 9}, "vCPU_hours": 0.83, "longest_run": "r²SCAN relaxation in a fixed cell for the elastic constants (4 atoms, 600 k-points, 3 steps): 42 s on 16 vCPUs (AMD EPYC)"}, {"method": "HSE06+D3, from the polycrystal's moduli", "program": "dft", "structure_from": "HSE06+D3", "calculation": "small strains in HSE06", "notes": ["The DFT code strained the relaxed crystal in HSE06+D3. Its stresses are corrected for a coarse k-mesh by runs of r²SCAN+rVV10."], "values": {"Debye temperature": 179}, "minus_measured": {"Debye temperature": -3}, "vCPU_hours": 1.3, "longest_run": "HSE06+D3 relaxation in a fixed cell for the elastic constants (4 atoms, 75 k-points, 2 steps): 65 s on 16 vCPUs (Intel Xeon)"}, {"method": "HSE06, from the polycrystal's moduli", "program": "dft", "structure_from": "HSE06", "calculation": "small strains in HSE06", "notes": ["The DFT code strained the relaxed crystal in HSE06. Its stresses are corrected for a coarse k-mesh by runs of r²SCAN."], "values": {"Debye temperature": 188}, "minus_measured": {"Debye temperature": 6}, "vCPU_hours": 0.85, "longest_run": "r²SCAN relaxation in a fixed cell for the elastic constants (4 atoms, 196 k-points, 3 steps): 88 s on 4 vCPUs (Intel Xeon)"}, {"method": "HSEsol, from the polycrystal's moduli", "program": "dft", "structure_from": "HSEsol", "calculation": "small strains in a hybrid", "notes": ["The DFT code strained the relaxed crystal in HSEsol. Its stresses are corrected for a coarse k-mesh by runs of r²SCAN."], "values": {"Debye temperature": 189}, "minus_measured": {"Debye temperature": 7}, "vCPU_hours": 1.0, "longest_run": "HSEsol relaxation in a fixed cell for the elastic constants (4 atoms, 75 k-points, 2 steps): 73 s on 16 vCPUs (AMD EPYC)"}, {"method": "PBE0, from the polycrystal's moduli", "program": "dft", "structure_from": "PBE0", "calculation": "small strains in a hybrid", "notes": ["The DFT code strained the relaxed crystal in PBE0. Its stresses are corrected for a coarse k-mesh by runs of r²SCAN."], "values": {"Debye temperature": 188}, "minus_measured": {"Debye temperature": 6}, "vCPU_hours": 0.83, "longest_run": "PBE0 relaxation in a fixed cell for the elastic constants (4 atoms, 75 k-points, 2 steps): 72 s on 16 vCPUs (AMD EPYC)"}, {"method": "r²SCAN0, from the polycrystal's moduli", "program": "dft", "structure_from": "r²SCAN0", "calculation": "small strains in a hybrid", "notes": ["The DFT code strained the relaxed crystal in r²SCAN0. Its stresses are corrected for a coarse k-mesh by runs of r²SCAN."], "values": {"Debye temperature": 188}, "minus_measured": {"Debye temperature": 6}, "vCPU_hours": 1.3, "longest_run": "r²SCAN0 relaxation in a fixed cell for the elastic constants (4 atoms, 75 k-points, 2 steps): 1.8 min on 16 vCPUs (AMD EPYC)"}, {"method": "r²SCANh, from the polycrystal's moduli", "program": "dft", "structure_from": "r²SCANh", "calculation": "small strains in a hybrid", "notes": ["The DFT code strained the relaxed crystal in r²SCANh. Its stresses are corrected for a coarse k-mesh by runs of r²SCAN."], "values": {"Debye temperature": 182}, "minus_measured": {"Debye temperature": 0}, "vCPU_hours": 0.67, "longest_run": "r²SCANh relaxation in a fixed cell for the elastic constants (4 atoms, 75 k-points, 1 step): 42 s on 16 vCPUs (AMD EPYC)"}]}}